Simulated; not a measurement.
{"formula": "Pb", "space_group": "Fm-3m", "property": "sound and Debye temperature", "units": {"Debye temperature": "K"}, "notes": ["The starting structure is a measured one from the Crystallography Open Database, with 1 atom in the primitive cell.", "A method without structure_from relaxed the crystal itself. Its time sums all of its runs on this crystal, with any search of magnetic orders. A method with structure_from starts from that ground state, whose runs its time leaves out, and so does one with relaxed_again_from, which then relaxes the crystal by its own method. Runs on elements and free atoms, which many crystals share, are mostly left out too. Machines differ, so like runs' times can differ severalfold. K-points are counted before symmetry."], "caution": "Some of these results are doubtful; see the notes after them.", "measured": [{"quantity": "Debye temperature", "value": 105, "conditions": "in the low-temperature limit", "source": "quoted by Chen and Sundman, Acta Materialia, 2001"}], "calculated": {"the local density approximation": [{"method": "LDA, from the elastic constants", "program": "our DFT code", "structure_from": "LDA", "calculation": "Christoffel's equation for sound", "values": {"Debye temperature": 113}, "minus_measured": {"Debye temperature": 8}, "vCPU_hours": 0.019, "longest_run": "Our DFT code, LDA relaxation in a fixed cell for the elastic constants (1 atom, 24×24×24 k-mesh, 1 step): 9 s on 4 vCPUs (AMD EPYC)"}], "GGAs": [{"method": "AM05, from the elastic constants", "program": "VASP 6.6.1", "structure_from": "AM05", "calculation": "Christoffel's equation for sound", "values": {"Debye temperature": 112}, "minus_measured": {"Debye temperature": 7}}, {"method": "BLYP, from the elastic constants", "program": "our DFT code", "structure_from": "BLYP", "calculation": "Christoffel's equation for sound", "values": {"Debye temperature": 92.0}, "minus_measured": {"Debye temperature": -13.0}, "vCPU_hours": 0.029, "longest_run": "Our DFT code, BLYP relaxation in a fixed cell for the elastic constants (1 atom, 22×22×22 k-mesh, 1 step): 19 s on 4 vCPUs (Intel Xeon)"}, {"method": "PBE, from the elastic constants", "program": "our DFT code", "structure_from": "PBE", "calculation": "Christoffel's equation for sound", "values": {"Debye temperature": 106}, "minus_measured": {"Debye temperature": 1}, "vCPU_hours": 0.026, "longest_run": "Our DFT code, PBE relaxation in a fixed cell for the elastic constants (1 atom, 23×23×23 k-mesh, 1 step): 17 s on 4 vCPUs (Intel Xeon)"}, {"method": "PBEsol, from the elastic constants", "program": "our DFT code", "structure_from": "PBEsol", "calculation": "Christoffel's equation for sound", "values": {"Debye temperature": 111}, "minus_measured": {"Debye temperature": 6}, "vCPU_hours": 0.013, "longest_run": "Our DFT code, PBEsol relaxation in a fixed cell for the elastic constants (1 atom, 23×23×23 k-mesh, 1 step): 6 s on 4 vCPUs (AMD EPYC)"}, {"method": "revPBE, from the elastic constants", "program": "our DFT code", "structure_from": "revPBE", "calculation": "Christoffel's equation for sound", "values": {"Debye temperature": 104}, "minus_measured": {"Debye temperature": -1}, "vCPU_hours": 0.019, "longest_run": "Our DFT code, revPBE relaxation in a fixed cell for the elastic constants (1 atom, 23×23×23 k-mesh, 1 step): 11 s on 4 vCPUs (Intel Xeon)"}, {"method": "RPBE, from the elastic constants", "program": "our DFT code", "structure_from": "RPBE", "calculation": "Christoffel's equation for sound", "values": {"Debye temperature": 103}, "minus_measured": {"Debye temperature": -2}, "vCPU_hours": 0.027, "longest_run": "Our DFT code, RPBE relaxation in a fixed cell for the elastic constants (1 atom, 23×23×23 k-mesh, 1 step): 12 s on 4 vCPUs (Intel Xeon)"}], "GGAs with dispersion forces": [{"method": "BEEF-vdW, from the elastic constants", "program": "VASP 6.6.1", "structure_from": "BEEF-vdW", "calculation": "Christoffel's equation for sound", "values": {"Debye temperature": 106}, "minus_measured": {"Debye temperature": 1}}, {"method": "optB86b-vdW, from the elastic constants", "program": "VASP 6.6.1", "structure_from": "optB86b-vdW", "calculation": "Christoffel's equation for sound", "values": {"Debye temperature": 111}, "minus_measured": {"Debye temperature": 6}}, {"method": "optB88-vdW, from the elastic constants", "program": "VASP 6.6.1", "structure_from": "optB88-vdW", "calculation": "Christoffel's equation for sound", "values": {"Debye temperature": 106}, "minus_measured": {"Debye temperature": 1}}, {"method": "PBE+D3, from the elastic constants", "program": "our DFT code", "structure_from": "PBE+D3", "calculation": "Christoffel's equation for sound", "values": {"Debye temperature": 113}, "minus_measured": {"Debye temperature": 8}, "vCPU_hours": 0.014, "longest_run": "Our DFT code, PBE+D3 relaxation in a fixed cell for the elastic constants (1 atom, 23×23×23 k-mesh, 1 step): 7 s on 4 vCPUs (AMD EPYC)"}, {"method": "rev-vdW-DF2, from the elastic constants", "program": "VASP 6.6.1", "structure_from": "rev-vdW-DF2", "calculation": "Christoffel's equation for sound", "values": {"Debye temperature": 109}, "minus_measured": {"Debye temperature": 4}}, {"method": "revPBE+D3, from the elastic constants", "program": "our DFT code", "structure_from": "revPBE+D3", "calculation": "Christoffel's equation for sound", "values": {"Debye temperature": 117}, "minus_measured": {"Debye temperature": 12}, "vCPU_hours": 0.028, "longest_run": "Our DFT code, revPBE+D3 relaxation in a fixed cell for the elastic constants (1 atom, 23×23×23 k-mesh, 1 step): 13 s on 4 vCPUs (Intel Xeon)"}, {"method": "rVV10, from the elastic constants", "program": "VASP 6.6.1", "structure_from": "rVV10", "calculation": "Christoffel's equation for sound", "values": {"Debye temperature": 107}, "minus_measured": {"Debye temperature": 2}}, {"method": "vdW-DF-cx, from the elastic constants", "program": "VASP 6.6.1", "structure_from": "vdW-DF-cx", "calculation": "Christoffel's equation for sound", "values": {"Debye temperature": 113}, "minus_measured": {"Debye temperature": 8}}, {"method": "vdW-DF2, from the elastic constants", "program": "VASP 6.6.1", "structure_from": "vdW-DF2", "calculation": "Christoffel's equation for sound", "values": {"Debye temperature": 94.1}, "minus_measured": {"Debye temperature": -10.9}}, {"method": "vdW-DF3-opt2, from the elastic constants", "program": "VASP 6.6.1", "structure_from": "vdW-DF3-opt2", "calculation": "Christoffel's equation for sound", "values": {"Debye temperature": 109}, "minus_measured": {"Debye temperature": 4}}], "meta-GGAs": [{"method": "LAK, from the elastic constants", "program": "VASP 6.6.1", "structure_from": "LAK", "calculation": "Christoffel's equation for sound", "values": {"Debye temperature": 98.3}, "minus_measured": {"Debye temperature": -6.7}}, {"method": "MS2, from the elastic constants", "program": "VASP 6.6.1", "structure_from": "MS2", "calculation": "Christoffel's equation for sound", "values": {"Debye temperature": 113}, "minus_measured": {"Debye temperature": 8}}, {"method": "OFR2, from the elastic constants", "program": "VASP 6.6.1", "structure_from": "OFR2", "calculation": "Christoffel's equation for sound", "values": {"Debye temperature": 108}, "minus_measured": {"Debye temperature": 3}}, {"method": "revTPSS, from the elastic constants", "program": "VASP 6.6.1", "structure_from": "revTPSS", "calculation": "Christoffel's equation for sound", "values": {"Debye temperature": 117}, "minus_measured": {"Debye temperature": 12}}, {"method": "r²SCAN+D3, from the elastic constants", "program": "our DFT code", "structure_from": "r²SCAN+D3", "calculation": "Christoffel's equation for sound", "values": {"Debye temperature": 107}, "minus_measured": {"Debye temperature": 2}, "vCPU_hours": 0.071, "longest_run": "Our DFT code, r²SCAN+D3 relaxation in a fixed cell for the elastic constants (1 atom, 23×23×23 k-mesh, 1 step): 10 s on 16 vCPUs (Intel Xeon)"}, {"method": "r²SCAN+D4, from the elastic constants", "program": "our DFT code", "structure_from": "r²SCAN+D4", "calculation": "Christoffel's equation for sound", "values": {"Debye temperature": 106}, "minus_measured": {"Debye temperature": 1}, "vCPU_hours": 0.059, "longest_run": "Our DFT code, r²SCAN+D4 relaxation in a fixed cell for the elastic constants (1 atom, 23×23×23 k-mesh, 1 step): 6 s on 16 vCPUs (AMD EPYC)"}, {"method": "r²SCAN+rVV10, from the elastic constants", "program": "our DFT code", "structure_from": "r²SCAN+rVV10", "calculation": "Christoffel's equation for sound", "values": {"Debye temperature": 108}, "minus_measured": {"Debye temperature": 3}, "vCPU_hours": 0.044, "longest_run": "Our DFT code, r²SCAN+rVV10 relaxation in a fixed cell for the elastic constants (1 atom, 23×23×23 k-mesh, 1 step): 5 s on 16 vCPUs (AMD EPYC)"}, {"method": "r²SCAN, from the elastic constants", "program": "our DFT code", "structure_from": "r²SCAN", "calculation": "Christoffel's equation for sound", "values": {"Debye temperature": 104}, "minus_measured": {"Debye temperature": -1}, "vCPU_hours": 0.049, "longest_run": "Our DFT code, r²SCAN relaxation in a fixed cell for the elastic constants (1 atom, 23×23×23 k-mesh, 1 step): 7 s on 16 vCPUs (AMD EPYC)"}, {"method": "r²SCAN, from the elastic constants", "program": "VASP 6.6.1", "structure_from": "r²SCAN", "calculation": "Christoffel's equation for sound", "values": {"Debye temperature": 104}, "minus_measured": {"Debye temperature": -1}}, {"method": "SCAN, from the elastic constants", "program": "VASP 6.6.1", "structure_from": "SCAN", "calculation": "Christoffel's equation for sound", "values": {"Debye temperature": 106}, "minus_measured": {"Debye temperature": 1}}], "hybrid functionals": [{"method": "B3LYP, from the polycrystal's moduli", "program": "our DFT code", "structure_from": "B3LYP", "calculation": "small strains in a hybrid", "notes": ["Our DFT code strained the relaxed crystal in B3LYP. Its stresses are corrected for a coarse k-mesh by runs of r²SCAN.", "With unscreened exchange a metal's shear constants may be further off.", "Those differ slightly, which adds to the error of any difference between the runs, and can by itself fail a check."], "caution": "Some of these results are doubtful; see the notes after them.", "values": {"Debye temperature": 100}, "minus_measured": {"Debye temperature": -5}, "vCPU_hours": 0.83, "longest_run": "Our DFT code, B3LYP relaxation in a fixed cell for the elastic constants (1 atom, 11×11×11 k-mesh, 1 step): 52 s on 16 vCPUs (Intel Xeon)", "notes_on_the_results": {"notes": ["With 2,000 k-points on the coarse mesh in place of 1,331, the bulk and shear moduli are 38.7 and 8.0 GPa, and single strains' stiffnesses move by up to 21%."]}}, {"method": "HSE06+D3, from the polycrystal's moduli", "program": "our DFT code", "structure_from": "HSE06+D3", "calculation": "small strains in HSE06", "notes": ["Our DFT code strained the relaxed crystal in HSE06+D3. Its stresses are corrected for a coarse k-mesh by runs of r²SCAN+rVV10."], "caution": "Some of these results are doubtful; see the notes after them.", "values": {"Debye temperature": 114}, "minus_measured": {"Debye temperature": 9}, "vCPU_hours": 1.4, "longest_run": "Our DFT code, HSE06+D3 single point for the elastic constants (1 atom, 14×14×14 k-mesh): 83 s on 16 vCPUs (Intel Xeon)", "notes_on_the_results": {"notes": ["With 2,744 k-points on the coarse mesh in place of 1,728, the bulk and shear moduli are 55.4 and 15.7 GPa, and single strains' stiffnesses move by up to 46%."]}}, {"method": "HSE06, from the polycrystal's moduli", "program": "our DFT code", "structure_from": "HSE06", "calculation": "small strains in HSE06", "notes": ["Our DFT code strained the relaxed crystal in HSE06. Its stresses are corrected for a coarse k-mesh by runs of r²SCAN."], "caution": "Some of these results are doubtful; see the notes after them.", "values": {"Debye temperature": 115}, "minus_measured": {"Debye temperature": 10}, "vCPU_hours": 1.1, "longest_run": "Our DFT code, HSE06 single point for the elastic constants (1 atom, 2,000 k-points): 73 s on 16 vCPUs (Intel Xeon)", "notes_on_the_results": {"notes": ["With 2,000 k-points on the coarse mesh in place of 1,331, the bulk and shear moduli are 45.2 and 11.4 GPa, and single strains' stiffnesses move by up to 13%."]}}, {"method": "HSEsol, from the polycrystal's moduli", "program": "our DFT code", "structure_from": "HSEsol", "calculation": "small strains in a hybrid", "notes": ["Our DFT code strained the relaxed crystal in HSEsol. Its stresses are corrected for a coarse k-mesh by runs of r²SCAN.", "Those differ slightly, which adds to the error of any difference between the runs, and can by itself fail a check."], "caution": "Some of these results are doubtful; see the notes after them.", "values": {"Debye temperature": 120}, "minus_measured": {"Debye temperature": 15}, "vCPU_hours": 0.76, "longest_run": "Our DFT code, HSEsol single point for the elastic constants (1 atom, 2,000 k-points): 55 s on 16 vCPUs (AMD EPYC)", "notes_on_the_results": {"notes": ["With 2,000 k-points on the coarse mesh in place of 1,331, the bulk and shear moduli are 50.8 and 12.4 GPa, and single strains' stiffnesses move by up to 14%."]}}]}, "without_a_value": [{"methods": ["small strains in a hybrid, on PBE0 in our DFT code"], "why": "It ran, and gave no value of this that we count. Its report says: There are no reliable elastic constants in PBE0. The stiffness against some strain depends too strongly on the k-mesh."}, {"methods": ["small strains in a hybrid, on r²SCANh in our DFT code"], "why": "It ran, and gave no value of this that we count. Its report says: There are no reliable elastic constants in r²SCANh. The stiffness against some strain depends too strongly on the k-mesh."}, {"methods": ["small strains in a hybrid, on r²SCAN0 in our DFT code"], "why": "It ran, and gave no value of this that we count. Its report says: There are no reliable elastic constants in r²SCAN0. The stiffness against some strain depends too strongly on the k-mesh."}], "notes_on_the_results": {"notes_on_several_methods": [{"methods": ["B3LYP, from the polycrystal's moduli", "HSE06+D3, from the polycrystal's moduli", "HSE06, from the polycrystal's moduli", "HSEsol, from the polycrystal's moduli"], "note": "r²SCAN has next to no gap there, so that correction is rough."}]}}